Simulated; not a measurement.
{"formula": "GdPd", "space_group": "Cmcm", "property": "magnetic order and moments", "units": {}, "notes": ["A real order can be non-collinear, or repeat over a longer distance than any of the few arrangements that are calculated.", "The measured volume is a single paper's, mostly at room temperature, and other papers' can differ from it by 1 or 2%.", "The starting structure is a measured one from the Crystallography Open Database, with 4 atoms in the primitive cell.", "Each ground state has the lowest of a few collinear magnetic orders, which needn't be the real crystal's.", "A method without structure_from relaxed the crystal itself. Its time sums all of its runs on this crystal, with any search of magnetic orders. A method with structure_from starts from that ground state, whose runs its time leaves out, and so does one with relaxed_again_from, which then relaxes the crystal by its own method. Runs on elements and free atoms, which many crystals share, are mostly left out too. Machines differ, so like runs' times can differ severalfold. K-points are counted before symmetry."], "measured": [{"quantity": "magnetic order", "value": "ferromagnetic", "conditions": "at 4.2 K, by magnetisation and heat capacity", "source": "Barclay et al., Los Alamos National Laboratory Report LA-UR-84-1053, 1984"}], "calculated": {"the local density approximation": [{"method": "LDA, among collinear orders", "program": "our DFT code", "values": {"magnetic order": "antiferromagnetic"}, "volume_above_measured_percent": -5.1, "vCPU_hours": 0.63, "longest_run": "Our DFT code, LDA single point with band energies (8 atoms, 1,280 k-points, bands at 388 k-points, spin-polarised): 41 s on 16 vCPUs (AMD EPYC)"}], "GGAs": [{"method": "AM05, among collinear orders", "program": "VASP 6.6.1", "qualified_as": {"magnetic order": "undecided"}, "values": {"magnetic order": "antiferromagnetic"}, "volume_above_measured_percent": -1.4}, {"method": "BLYP, among collinear orders", "program": "our DFT code", "qualified_as": {"magnetic order": "undecided"}, "values": {"magnetic order": "antiferromagnetic"}, "volume_above_measured_percent": 9.3, "vCPU_hours": 0.53, "longest_run": "Our DFT code, BLYP relaxation (4 atoms, 2,160 k-points, spin-polarised, 6 steps): 37 s on 16 vCPUs (AMD EPYC)"}, {"method": "PBE, among collinear orders", "program": "VASP 6.6.1", "qualified_as": {"magnetic order": "undecided"}, "values": {"magnetic order": "antiferromagnetic"}, "volume_above_measured_percent": 4.2}, {"method": "PBE, among collinear orders", "program": "our DFT code", "values": {"magnetic order": "antiferromagnetic"}, "volume_above_measured_percent": 3.8, "vCPU_hours": 0.87, "longest_run": "Our DFT code, PBE relaxation (4 atoms, 2,400 k-points, spin-polarised, 6 steps): 38 s on 16 vCPUs (AMD EPYC)"}, {"method": "PBEsol, among collinear orders", "program": "our DFT code", "values": {"magnetic order": "antiferromagnetic"}, "volume_above_measured_percent": -1.6, "vCPU_hours": 0.62, "longest_run": "Our DFT code, PBEsol single point with band energies (8 atoms, 1,280 k-points, bands at 360 k-points, spin-polarised): 42 s on 16 vCPUs (AMD EPYC)"}, {"method": "PBEsol, among collinear orders", "program": "VASP 6.6.1", "values": {"magnetic order": "antiferromagnetic"}, "volume_above_measured_percent": -1.7}, {"method": "revPBE, among collinear orders", "program": "our DFT code", "qualified_as": {"magnetic order": "undecided"}, "values": {"magnetic order": "antiferromagnetic"}, "volume_above_measured_percent": 6.4, "vCPU_hours": 0.62, "longest_run": "Our DFT code, revPBE single point with band energies (8 atoms, 1,080 k-points, bands at 335 k-points, spin-polarised): 33 s on 16 vCPUs (AMD EPYC)"}, {"method": "RPBE, among collinear orders", "program": "our DFT code", "qualified_as": {"magnetic order": "undecided"}, "values": {"magnetic order": "antiferromagnetic"}, "volume_above_measured_percent": 7.5, "vCPU_hours": 0.75, "longest_run": "Our DFT code, RPBE relaxation (8 atoms, 1,080 k-points, spin-polarised, 5 steps): 59 s on 16 vCPUs (AMD EPYC)"}], "GGAs with dispersion forces": [{"method": "BEEF-vdW, among collinear orders", "program": "VASP 6.6.1", "qualified_as": {"magnetic order": "undecided"}, "values": {"magnetic order": "antiferromagnetic"}, "volume_above_measured_percent": 6.6}, {"method": "optB86b-vdW, among collinear orders", "program": "VASP 6.6.1", "qualified_as": {"magnetic order": "undecided"}, "values": {"magnetic order": "antiferromagnetic"}, "volume_above_measured_percent": 0.5}, {"method": "optB88-vdW, among collinear orders", "program": "VASP 6.6.1", "qualified_as": {"magnetic order": "undecided"}, "values": {"magnetic order": "antiferromagnetic"}, "volume_above_measured_percent": 2.6}, {"method": "PBE+D3, among collinear orders", "program": "our DFT code", "values": {"magnetic order": "antiferromagnetic"}, "volume_above_measured_percent": -1.1, "vCPU_hours": 0.53, "longest_run": "Our DFT code, PBE+D3 single point with band energies (8 atoms, 1,280 k-points, bands at 378 k-points, spin-polarised): 28 s on 16 vCPUs (AMD EPYC)"}, {"method": "rev-vdW-DF2, among collinear orders", "program": "VASP 6.6.1", "qualified_as": {"magnetic order": "undecided"}, "values": {"magnetic order": "antiferromagnetic"}, "volume_above_measured_percent": 1.2}, {"method": "revPBE+D3, among collinear orders", "program": "our DFT code", "values": {"magnetic order": "antiferromagnetic"}, "volume_above_measured_percent": -3.0, "vCPU_hours": 1.0, "longest_run": "Our DFT code, revPBE+D3 single point (8 atoms, 1,280 k-points, spin-polarised): 77 s on 16 vCPUs (AMD EPYC)"}, {"method": "rVV10, among collinear orders", "program": "VASP 6.6.1", "qualified_as": {"magnetic order": "undecided"}, "values": {"magnetic order": "antiferromagnetic"}, "volume_above_measured_percent": 5.1}, {"method": "vdW-DF-cx, among collinear orders", "program": "VASP 6.6.1", "values": {"magnetic order": "antiferromagnetic"}, "volume_above_measured_percent": -1.1}, {"method": "vdW-DF2, among collinear orders", "program": "VASP 6.6.1", "qualified_as": {"magnetic order": "undecided"}, "values": {"magnetic order": "antiferromagnetic"}, "volume_above_measured_percent": 12.9}, {"method": "vdW-DF3-opt2, among collinear orders", "program": "VASP 6.6.1", "qualified_as": {"magnetic order": "undecided"}, "values": {"magnetic order": "antiferromagnetic"}, "volume_above_measured_percent": 0.7}], "meta-GGAs": [{"method": "LAK, among collinear orders", "program": "VASP 6.6.1", "values": {"magnetic order": "ferromagnetic"}, "volume_above_measured_percent": 8.7}, {"method": "r²SCAN+D3, among collinear orders", "program": "our DFT code", "qualified_as": {"magnetic order": "undecided"}, "values": {"magnetic order": "ferromagnetic"}, "volume_above_measured_percent": -0.2, "vCPU_hours": 0.87, "longest_run": "Our DFT code, r²SCAN+D3 single point (8 atoms, 1,280 k-points, spin-polarised): 38 s on 16 vCPUs (AMD EPYC)"}, {"method": "r²SCAN+D4, among collinear orders", "program": "our DFT code", "qualified_as": {"magnetic order": "undecided"}, "values": {"magnetic order": "ferromagnetic"}, "volume_above_measured_percent": 1.0, "vCPU_hours": 0.84, "longest_run": "Our DFT code, r²SCAN+D4 relaxation (8 atoms, 1,280 k-points, spin-polarised, 4 steps): 40 s on 16 vCPUs (AMD EPYC)"}, {"method": "r²SCAN+rVV10, among collinear orders", "program": "our DFT code", "qualified_as": {"magnetic order": "undecided"}, "values": {"magnetic order": "ferromagnetic"}, "volume_above_measured_percent": 0.3, "vCPU_hours": 0.9, "longest_run": "Our DFT code, r²SCAN+rVV10 relaxation (8 atoms, 1,280 k-points, spin-polarised, 5 steps): 40 s on 16 vCPUs (AMD EPYC)"}, {"method": "r²SCAN, among collinear orders", "program": "our DFT code", "qualified_as": {"magnetic order": "undecided"}, "values": {"magnetic order": "ferromagnetic"}, "volume_above_measured_percent": 2.0, "vCPU_hours": 0.99, "longest_run": "Our DFT code, r²SCAN relaxation (8 atoms, 1,280 k-points, spin-polarised, 4 steps): 66 s on 16 vCPUs (AMD EPYC)"}, {"method": "r²SCAN, among collinear orders", "program": "VASP 6.6.1", "qualified_as": {"magnetic order": "undecided"}, "values": {"magnetic order": "ferromagnetic"}, "volume_above_measured_percent": 2.0}, {"method": "r²SCAN, among collinear orders", "program": "ABINIT 10.8.3", "qualified_as": {"magnetic order": "undecided"}, "values": {"magnetic order": "ferromagnetic"}, "volume_above_measured_percent": 2.9}], "hybrid functionals": [{"method": "B3LYP, among a few collinear orders from r²SCAN's search", "program": "our DFT code", "qualified_as": {"magnetic order": "undecided"}, "values": {"magnetic order": "ferromagnetic"}, "volume_above_measured_percent": 7.0, "vCPU_hours": 22, "longest_run": "Our DFT code, B3LYP relaxation (8 atoms, 144 k-points, spin-polarised, 7 steps): 45 min on 16 vCPUs (AMD EPYC)"}, {"method": "HSE06+D3, among a few collinear orders from r²SCAN's search", "program": "our DFT code", "qualified_as": {"magnetic order": "undecided"}, "values": {"magnetic order": "ferromagnetic"}, "volume_above_measured_percent": -3.4, "vCPU_hours": 21, "longest_run": "Our DFT code, HSE06+D3 relaxation (8 atoms, 144 k-points, spin-polarised, 9 steps): 48 min on 16 vCPUs (AMD EPYC)"}, {"method": "HSE06, among a few collinear orders from r²SCAN's search", "program": "our DFT code", "qualified_as": {"magnetic order": "undecided"}, "values": {"magnetic order": "ferromagnetic"}, "volume_above_measured_percent": 3.3, "vCPU_hours": 18, "longest_run": "Our DFT code, HSE06 relaxation (8 atoms, 144 k-points, spin-polarised, 5 steps): 32 min on 16 vCPUs (AMD EPYC)"}, {"method": "HSEsol, among a few collinear orders from r²SCAN's search", "program": "our DFT code", "qualified_as": {"magnetic order": "undecided"}, "values": {"magnetic order": "ferromagnetic"}, "volume_above_measured_percent": -0.4, "vCPU_hours": 13, "longest_run": "Our DFT code, HSEsol relaxation (8 atoms, 144 k-points, spin-polarised, 6 steps): 25 min on 16 vCPUs (AMD EPYC)"}, {"method": "PBE0, among a few collinear orders from r²SCAN's search", "program": "our DFT code", "qualified_as": {"magnetic order": "undecided"}, "values": {"magnetic order": "ferromagnetic"}, "volume_above_measured_percent": 3.5, "vCPU_hours": 21, "longest_run": "Our DFT code, PBE0 relaxation (8 atoms, 144 k-points, spin-polarised, 5 steps): 35 min on 16 vCPUs (AMD EPYC)"}, {"method": "r²SCAN0, among a few collinear orders from r²SCAN's search", "program": "our DFT code", "qualified_as": {"magnetic order": "undecided"}, "values": {"magnetic order": "ferromagnetic"}, "volume_above_measured_percent": 2.6, "vCPU_hours": 24, "longest_run": "Our DFT code, r²SCAN0 relaxation (8 atoms, 144 k-points, spin-polarised, 5 steps): 38 min on 16 vCPUs (AMD EPYC)"}, {"method": "r²SCANh, among a few collinear orders from r²SCAN's search", "program": "our DFT code", "qualified_as": {"magnetic order": "undecided"}, "values": {"magnetic order": "ferromagnetic"}, "volume_above_measured_percent": 2.3, "vCPU_hours": 12, "longest_run": "Our DFT code, r²SCANh relaxation (8 atoms, 144 k-points, spin-polarised, 4 steps): 17 min on 16 vCPUs (AMD EPYC)"}]}, "without_a_value": [{"methods": ["SCAN in VASP"], "why": "Our set-up doesn't run it."}, {"methods": ["revTPSS in VASP"], "why": "Our set-up doesn't run it."}, {"methods": ["MS2 in VASP"], "why": "Our set-up doesn't run it."}, {"methods": ["r²SCAN-L in VASP"], "why": "Our set-up doesn't run it."}, {"methods": ["OFR2 in VASP"], "why": "Our set-up doesn't run it."}]}